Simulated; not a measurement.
{"formula": "EuZn2P2", "space_group": "P-3m1", "property": "magnetic order and moments", "units": {}, "notes": ["A real order can be non-collinear, or repeat over a longer distance than any of the few arrangements that are calculated.", "A calculated order is given here only by its sort, so an antiferromagnetic one may have another pattern than the measured one.", "The starting structure is a calculated one from the Materials Project, with 5 atoms in the primitive cell.", "Each ground state has the lowest of a few collinear magnetic orders, which needn't be the real crystal's.", "A method without structure_from relaxed the crystal itself. Its time sums all of its runs on this crystal, with any search of magnetic orders. A method with structure_from starts from that ground state, whose runs its time leaves out, and so does one with relaxed_again_from, which then relaxes the crystal by its own method. Runs on elements and free atoms, which many crystals share, are mostly left out too. Machines differ, so like runs' times can differ severalfold. K-points are counted before symmetry."], "measured": [{"quantity": "magnetic order", "value": "antiferromagnetic", "conditions": "in an A-type pattern, at 2 K, by magnetisation measurements, on a single crystal", "source": "Berry et al., arXiv:2203.12739, 2022"}], "calculated": {"the local density approximation": [{"method": "LDA, among collinear orders", "program": "our DFT code", "values": {"magnetic order": "ferromagnetic"}, "vCPU_hours": 0.46, "longest_run": "Our DFT code, LDA single point with band energies (5 atoms, 1,176 k-points, bands at 1,006 k-points, spin-polarised): 28 s on 16 vCPUs (AMD EPYC)"}], "GGAs": [{"method": "AM05, among collinear orders", "program": "VASP 6.6.1", "values": {"magnetic order": "ferromagnetic"}}, {"method": "BLYP, among collinear orders", "program": "our DFT code", "qualified_as": {"magnetic order": "undecided"}, "values": {"magnetic order": "ferromagnetic"}, "vCPU_hours": 0.51, "longest_run": "Our DFT code, BLYP single point with band energies (5 atoms, 1,176 k-points, bands at 823 k-points, spin-polarised): 28 s on 16 vCPUs (AMD EPYC)"}, {"method": "PBE, among collinear orders", "program": "our DFT code", "values": {"magnetic order": "ferromagnetic"}, "vCPU_hours": 0.44, "longest_run": "Our DFT code, PBE single point (5 atoms, 1,029 k-points, spin-polarised): 16 s on 4 vCPUs (Intel Xeon)"}, {"method": "PBEsol, among collinear orders", "program": "our DFT code", "values": {"magnetic order": "ferromagnetic"}, "vCPU_hours": 0.46, "longest_run": "Our DFT code, PBEsol single point (10 atoms, 588 k-points, spin-polarised): 21 s on 4 vCPUs (Intel Xeon)"}, {"method": "revPBE, among collinear orders", "program": "our DFT code", "values": {"magnetic order": "ferromagnetic"}, "vCPU_hours": 0.43, "longest_run": "Our DFT code, revPBE single point (10 atoms, 588 k-points, spin-polarised): 16 s on 4 vCPUs (AMD EPYC)"}, {"method": "RPBE, among collinear orders", "program": "our DFT code", "qualified_as": {"magnetic order": "undecided"}, "values": {"magnetic order": "ferromagnetic"}, "vCPU_hours": 0.48, "longest_run": "Our DFT code, RPBE single point (20 atoms, 144 k-points, spin-polarised, light settings): 18 s on 16 vCPUs (AMD EPYC)"}], "GGAs with dispersion forces": [{"method": "BEEF-vdW, among collinear orders", "program": "VASP 6.6.1", "qualified_as": {"magnetic order": "undecided"}, "values": {"magnetic order": "ferromagnetic"}}, {"method": "optB86b-vdW, among collinear orders", "program": "VASP 6.6.1", "values": {"magnetic order": "ferromagnetic"}}, {"method": "optB88-vdW, among collinear orders", "program": "VASP 6.6.1", "qualified_as": {"magnetic order": "undecided"}, "values": {"magnetic order": "ferromagnetic"}}, {"method": "PBE+D3, among collinear orders", "program": "our DFT code", "values": {"magnetic order": "ferromagnetic"}, "vCPU_hours": 0.48, "longest_run": "Our DFT code, PBE+D3 single point (5 atoms, 1,125 k-points, spin-polarised): 15 s on 4 vCPUs (Intel Xeon)"}, {"method": "rev-vdW-DF2, among collinear orders", "program": "VASP 6.6.1", "values": {"magnetic order": "ferromagnetic"}}, {"method": "revPBE+D3, among collinear orders", "program": "our DFT code", "values": {"magnetic order": "ferromagnetic"}, "vCPU_hours": 0.43, "longest_run": "Our DFT code, revPBE+D3 single point with band energies (5 atoms, 1,176 k-points, bands at 944 k-points, spin-polarised): 16 s on 16 vCPUs (AMD EPYC)"}, {"method": "rVV10, among collinear orders", "program": "VASP 6.6.1", "qualified_as": {"magnetic order": "undecided"}, "values": {"magnetic order": "ferromagnetic"}}, {"method": "vdW-DF-cx, among collinear orders", "program": "VASP 6.6.1", "values": {"magnetic order": "ferromagnetic"}}, {"method": "vdW-DF2, among collinear orders", "program": "VASP 6.6.1", "qualified_as": {"magnetic order": "undecided"}, "values": {"magnetic order": "ferromagnetic"}}, {"method": "vdW-DF3-opt2, among collinear orders", "program": "VASP 6.6.1", "values": {"magnetic order": "ferromagnetic"}}], "meta-GGAs": [{"method": "LAK, among collinear orders", "program": "VASP 6.6.1", "qualified_as": {"magnetic order": "undecided"}, "values": {"magnetic order": "ferromagnetic"}}, {"method": "r²SCAN+D3, among collinear orders", "program": "our DFT code", "values": {"magnetic order": "ferromagnetic"}, "vCPU_hours": 0.57, "longest_run": "Our DFT code, r²SCAN+D3 single point (20 atoms, 144 k-points, spin-polarised, light settings): 22 s on 16 vCPUs (AMD EPYC)"}, {"method": "r²SCAN+D4, among collinear orders", "program": "our DFT code", "values": {"magnetic order": "ferromagnetic"}, "vCPU_hours": 0.58, "longest_run": "Our DFT code, r²SCAN+D4 single point with band energies (5 atoms, 1,176 k-points, bands at 915 k-points, spin-polarised): 20 s on 16 vCPUs (Intel Xeon)"}, {"method": "r²SCAN+rVV10, among collinear orders", "program": "our DFT code", "values": {"magnetic order": "ferromagnetic"}, "vCPU_hours": 0.6, "longest_run": "Our DFT code, r²SCAN+rVV10 single point (20 atoms, 144 k-points, spin-polarised, light settings): 14 s on 16 vCPUs (AMD EPYC)"}, {"method": "r²SCAN, among collinear orders", "program": "our DFT code", "qualified_as": {"magnetic order": "undecided"}, "values": {"magnetic order": "ferromagnetic"}, "vCPU_hours": 0.62, "longest_run": "Our DFT code, r²SCAN single point (5 atoms, 1,176 k-points, spin-polarised): 20 s on 4 vCPUs (AMD EPYC)"}], "hybrid functionals": [{"method": "B3LYP, among a few collinear orders from r²SCAN's search", "program": "our DFT code", "qualified_as": {"magnetic order": "undecided"}, "values": {"magnetic order": "ferromagnetic"}, "vCPU_hours": 2.4, "longest_run": "Our DFT code, B3LYP relaxation (10 atoms, 72 k-points, spin-polarised, 6 steps): 1.8 min on 16 vCPUs (AMD EPYC)"}, {"method": "HSE06+D3, among a few collinear orders from r²SCAN's search", "program": "our DFT code", "qualified_as": {"magnetic order": "undecided"}, "values": {"magnetic order": "ferromagnetic"}, "vCPU_hours": 2.3, "longest_run": "Our DFT code, HSE06+D3 single point (10 atoms, 72 k-points, spin-polarised): 86 s on 16 vCPUs (Intel Xeon)"}, {"method": "HSE06, among a few collinear orders from r²SCAN's search", "program": "our DFT code", "qualified_as": {"magnetic order": "undecided"}, "values": {"magnetic order": "ferromagnetic"}, "vCPU_hours": 2.4, "longest_run": "Our DFT code, HSE06 single point (10 atoms, 72 k-points, spin-polarised): 72 s on 16 vCPUs (AMD EPYC)"}, {"method": "HSEsol, among a few collinear orders from r²SCAN's search", "program": "our DFT code", "qualified_as": {"magnetic order": "undecided"}, "values": {"magnetic order": "ferromagnetic"}, "vCPU_hours": 4.1, "longest_run": "Our DFT code, HSEsol relaxation (10 atoms, 72 k-points, spin-polarised, 4 steps): 3.7 min on 16 vCPUs (AMD EPYC)"}, {"method": "PBE0, among a few collinear orders from r²SCAN's search", "program": "our DFT code", "qualified_as": {"magnetic order": "undecided"}, "values": {"magnetic order": "ferromagnetic"}, "vCPU_hours": 2.2, "longest_run": "Our DFT code, PBE0 single point (10 atoms, 72 k-points, spin-polarised): 79 s on 16 vCPUs (Intel Xeon)"}, {"method": "r²SCAN0, among a few collinear orders from r²SCAN's search", "program": "our DFT code", "qualified_as": {"magnetic order": "undecided"}, "values": {"magnetic order": "ferromagnetic"}, "vCPU_hours": 3.2, "longest_run": "Our DFT code, r²SCAN0 relaxation (10 atoms, 72 k-points, spin-polarised, 5 steps): 3.7 min on 16 vCPUs (AMD EPYC)"}, {"method": "r²SCANh, among a few collinear orders from r²SCAN's search", "program": "our DFT code", "qualified_as": {"magnetic order": "undecided"}, "values": {"magnetic order": "ferromagnetic"}, "vCPU_hours": 2.6, "longest_run": "Our DFT code, r²SCANh relaxation (10 atoms, 72 k-points, spin-polarised, 5 steps): 81 s on 16 vCPUs (Intel Xeon)"}]}, "without_a_value": [{"methods": ["SCAN in VASP"], "why": "Our set-up doesn't run it."}, {"methods": ["r²SCAN in VASP"], "why": "It gave no result. The electrons did not reach self-consistency."}, {"methods": ["revTPSS in VASP"], "why": "Our set-up doesn't run it."}, {"methods": ["MS2 in VASP"], "why": "Our set-up doesn't run it."}, {"methods": ["OFR2 in VASP"], "why": "Our set-up doesn't run it."}]}